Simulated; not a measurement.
{"formula": "TlCuSe2", "space_group": "I-42d", "property": "cell", "units": {"volume": "Å³ per atom", "a": "Å", "c": "Å"}, "notes": ["The measured volume is a single paper's, mostly at room temperature, and other papers' can differ from it by 1 or 2%.", "A calculated cell leaves out zero-point and thermal expansion, unless its method names them.", "The starting structure is a measured one from the Crystallography Open Database, with 8 atoms in the primitive cell.", "A method without structure_from relaxed the crystal itself. Its time sums all of its runs on this crystal, with any search of magnetic orders. A method with structure_from starts from that ground state, whose runs its time leaves out, and so does one with relaxed_again_from, which then relaxes the crystal by its own method. Runs on elements and free atoms, which many crystals share, are mostly left out too. Machines differ, so like runs' times can differ severalfold. K-points are counted before symmetry."], "measured": [{"quantity": "volume", "value": 24.81, "conditions": "at an unlisted temperature", "source": "Hahn et al., Zeitschrift für anorganische und allgemeine Chemie 271, 153, 1953; COD 1542209"}, {"quantity": "a", "value": 5.844, "conditions": "at an unlisted temperature", "source": "Hahn et al., Zeitschrift für anorganische und allgemeine Chemie 271, 153, 1953; COD 1542209"}, {"quantity": "c", "value": 11.623, "conditions": "at an unlisted temperature", "source": "Hahn et al., Zeitschrift für anorganische und allgemeine Chemie 271, 153, 1953; COD 1542209"}], "calculated": {"the local density approximation": [{"method": "LDA", "program": "our DFT code", "values": {"volume": 24.25, "a": 5.778, "c": 11.623}, "minus_measured": {"volume": -0.56, "a": -0.066, "c": 0.0}, "volume_above_measured_percent": -2.2, "vCPU_hours": 0.21, "longest_run": "Our DFT code, LDA single point with band energies (8 atoms, 245 k-points, bands at 105 k-points): 24 s on 4 vCPUs (AMD EPYC)"}], "GGAs": [{"method": "AM05", "program": "VASP 6.6.1", "values": {"volume": 25.4, "a": 5.866, "c": 11.808}, "minus_measured": {"volume": 0.59, "a": 0.022, "c": 0.185}, "volume_above_measured_percent": 2.4}, {"method": "BLYP", "program": "our DFT code", "values": {"volume": 28.77, "a": 6.114, "c": 12.315}, "minus_measured": {"volume": 3.96, "a": 0.27, "c": 0.692}, "volume_above_measured_percent": 16.0, "vCPU_hours": 0.22, "longest_run": "Our DFT code, BLYP single point with band energies (8 atoms, 200 k-points, bands at 112 k-points): 24 s on 4 vCPUs (AMD EPYC)"}, {"method": "PBE", "program": "VASP 6.6.1", "values": {"volume": 26.71, "a": 5.963, "c": 12.02}, "minus_measured": {"volume": 1.9, "a": 0.119, "c": 0.397}, "volume_above_measured_percent": 7.7}, {"method": "PBE", "program": "our DFT code", "values": {"volume": 26.69, "a": 5.963, "c": 12.007}, "minus_measured": {"volume": 1.88, "a": 0.119, "c": 0.384}, "volume_above_measured_percent": 7.6, "vCPU_hours": 0.22, "longest_run": "Our DFT code, PBE single point with band energies (8 atoms, 200 k-points, bands at 112 k-points): 22 s on 4 vCPUs (AMD EPYC)"}, {"method": "PBEsol", "program": "our DFT code", "values": {"volume": 25.11, "a": 5.844, "c": 11.766}, "minus_measured": {"volume": 0.3, "a": 0.0, "c": 0.143}, "volume_above_measured_percent": 1.2, "vCPU_hours": 0.26, "longest_run": "Our DFT code, PBEsol single point with band energies (8 atoms, 245 k-points, bands at 105 k-points): 37 s on 4 vCPUs (Intel Xeon)"}, {"method": "PBEsol", "program": "VASP 6.6.1", "values": {"volume": 25.16, "a": 5.848, "c": 11.773}, "minus_measured": {"volume": 0.35, "a": 0.004, "c": 0.15}, "volume_above_measured_percent": 1.4}, {"method": "revPBE", "program": "our DFT code", "values": {"volume": 27.56, "a": 6.024, "c": 12.148}, "minus_measured": {"volume": 2.75, "a": 0.18, "c": 0.525}, "volume_above_measured_percent": 11.1, "vCPU_hours": 0.2, "longest_run": "Our DFT code, revPBE single point with band energies (8 atoms, 200 k-points, bands at 112 k-points): 26 s on 4 vCPUs (AMD EPYC)"}, {"method": "RPBE", "program": "our DFT code", "values": {"volume": 27.9, "a": 6.049, "c": 12.201}, "minus_measured": {"volume": 3.09, "a": 0.205, "c": 0.578}, "volume_above_measured_percent": 12.5, "vCPU_hours": 0.21, "longest_run": "Our DFT code, RPBE single point with band energies (8 atoms, 200 k-points, bands at 112 k-points): 26 s on 4 vCPUs (AMD EPYC)"}], "GGAs with dispersion forces": [{"method": "BEEF-vdW", "program": "VASP 6.6.1", "values": {"volume": 27.59, "a": 6.027, "c": 12.154}, "minus_measured": {"volume": 2.78, "a": 0.183, "c": 0.531}, "volume_above_measured_percent": 11.2}, {"method": "optB86b-vdW", "program": "VASP 6.6.1", "values": {"volume": 26.01, "a": 5.911, "c": 11.909}, "minus_measured": {"volume": 1.2, "a": 0.067, "c": 0.286}, "volume_above_measured_percent": 4.8}, {"method": "optB88-vdW", "program": "VASP 6.6.1", "values": {"volume": 26.61, "a": 5.957, "c": 11.998}, "minus_measured": {"volume": 1.8, "a": 0.113, "c": 0.375}, "volume_above_measured_percent": 7.2}, {"method": "PBE+D3", "program": "our DFT code", "values": {"volume": 25.55, "a": 5.877, "c": 11.835}, "minus_measured": {"volume": 0.74, "a": 0.033, "c": 0.212}, "volume_above_measured_percent": 3.0, "vCPU_hours": 0.21, "longest_run": "Our DFT code, PBE+D3 single point with band energies (8 atoms, 245 k-points, bands at 105 k-points): 21 s on 4 vCPUs (AMD EPYC)"}, {"method": "rev-vdW-DF2", "program": "VASP 6.6.1", "values": {"volume": 26.15, "a": 5.921, "c": 11.932}, "minus_measured": {"volume": 1.34, "a": 0.077, "c": 0.309}, "volume_above_measured_percent": 5.4}, {"method": "revPBE+D3", "program": "our DFT code", "values": {"volume": 25.26, "a": 5.86, "c": 11.769}, "minus_measured": {"volume": 0.45, "a": 0.016, "c": 0.146}, "volume_above_measured_percent": 1.8, "vCPU_hours": 0.19, "longest_run": "Our DFT code, revPBE+D3 single point with band energies (8 atoms, 245 k-points, bands at 105 k-points): 21 s on 4 vCPUs (AMD EPYC)"}, {"method": "rVV10", "program": "VASP 6.6.1", "values": {"volume": 27.18, "a": 6.001, "c": 12.075}, "minus_measured": {"volume": 2.37, "a": 0.157, "c": 0.452}, "volume_above_measured_percent": 9.5}, {"method": "vdW-DF-cx", "program": "VASP 6.6.1", "values": {"volume": 25.55, "a": 5.876, "c": 11.838}, "minus_measured": {"volume": 0.74, "a": 0.032, "c": 0.215}, "volume_above_measured_percent": 3.0}, {"method": "vdW-DF2", "program": "VASP 6.6.1", "values": {"volume": 29.73, "a": 6.18, "c": 12.458}, "minus_measured": {"volume": 4.92, "a": 0.336, "c": 0.835}, "volume_above_measured_percent": 19.8}, {"method": "vdW-DF3-opt2", "program": "VASP 6.6.1", "values": {"volume": 25.97, "a": 5.908, "c": 11.906}, "minus_measured": {"volume": 1.16, "a": 0.064, "c": 0.283}, "volume_above_measured_percent": 4.7}], "meta-GGAs": [{"method": "LAK", "program": "VASP 6.6.1", "values": {"volume": 27.34, "a": 6.011, "c": 12.109}, "minus_measured": {"volume": 2.53, "a": 0.167, "c": 0.486}, "volume_above_measured_percent": 10.2}, {"method": "MS2", "program": "VASP 6.6.1", "values": {"volume": 25.4, "a": 5.869, "c": 11.798}, "minus_measured": {"volume": 0.59, "a": 0.025, "c": 0.175}, "volume_above_measured_percent": 2.4}, {"method": "OFR2", "program": "VASP 6.6.1", "values": {"volume": 25.13, "a": 5.847, "c": 11.76}, "minus_measured": {"volume": 0.32, "a": 0.003, "c": 0.137}, "volume_above_measured_percent": 1.3}, {"method": "revTPSS", "program": "VASP 6.6.1", "values": {"volume": 25.76, "a": 5.893, "c": 11.868}, "minus_measured": {"volume": 0.95, "a": 0.049, "c": 0.245}, "volume_above_measured_percent": 3.8}, {"method": "r²SCAN", "program": "our DFT code", "values": {"volume": 25.69, "a": 5.891, "c": 11.845}, "minus_measured": {"volume": 0.88, "a": 0.047, "c": 0.222}, "volume_above_measured_percent": 3.6, "vCPU_hours": 0.39, "longest_run": "Our DFT code, r²SCAN single point with density of states (8 atoms, 5×5×5 k-mesh, 10×10×10 k-mesh for the density of states): 53 s on 4 vCPUs (Intel Xeon)"}, {"method": "r²SCAN", "program": "VASP 6.6.1", "values": {"volume": 25.67, "a": 5.89, "c": 11.838}, "minus_measured": {"volume": 0.86, "a": 0.046, "c": 0.215}, "volume_above_measured_percent": 3.5}, {"method": "r²SCAN", "program": "ABINIT 10.8.3", "values": {"volume": 25.78, "a": 5.898, "c": 11.857}, "minus_measured": {"volume": 0.97, "a": 0.054, "c": 0.234}, "volume_above_measured_percent": 3.9}, {"method": "r²SCAN+D3", "program": "our DFT code", "values": {"volume": 25.25, "a": 5.857, "c": 11.774}, "minus_measured": {"volume": 0.44, "a": 0.013, "c": 0.151}, "volume_above_measured_percent": 1.8, "vCPU_hours": 0.22, "longest_run": "Our DFT code, r²SCAN+D3 single point with band energies (8 atoms, 245 k-points, bands at 105 k-points): 27 s on 4 vCPUs (AMD EPYC)"}, {"method": "r²SCAN+D4", "program": "our DFT code", "values": {"volume": 25.36, "a": 5.866, "c": 11.794}, "minus_measured": {"volume": 0.55, "a": 0.022, "c": 0.171}, "volume_above_measured_percent": 2.2, "vCPU_hours": 0.25, "longest_run": "Our DFT code, r²SCAN+D4 relaxation (8 atoms, 200 k-points, 4 steps): 31 s on 4 vCPUs (Intel Xeon)"}, {"method": "r²SCAN+rVV10", "program": "our DFT code", "values": {"volume": 25.25, "a": 5.857, "c": 11.778}, "minus_measured": {"volume": 0.44, "a": 0.013, "c": 0.155}, "volume_above_measured_percent": 1.8, "vCPU_hours": 0.58, "longest_run": "Our DFT code, r²SCAN+rVV10 single point with band energies (8 atoms, 245 k-points, bands at 336 k-points): 49 s on 16 vCPUs (Intel Xeon)"}, {"method": "r²SCAN-L", "program": "VASP 6.6.1", "values": {"volume": 26.23, "a": 5.93, "c": 11.935}, "minus_measured": {"volume": 1.42, "a": 0.086, "c": 0.312}, "volume_above_measured_percent": 5.7}, {"method": "SCAN", "program": "VASP 6.6.1", "values": {"volume": 25.45, "a": 5.876, "c": 11.792}, "minus_measured": {"volume": 0.64, "a": 0.032, "c": 0.169}, "volume_above_measured_percent": 2.6}], "hybrid functionals": [{"method": "B3LYP", "program": "our DFT code", "values": {"volume": 27.34, "a": 6.002, "c": 12.143}, "minus_measured": {"volume": 2.53, "a": 0.158, "c": 0.52}, "volume_above_measured_percent": 10.2, "vCPU_hours": 3.9, "longest_run": "Our DFT code, B3LYP single point (8 atoms, 75 k-points): 3.1 min on 16 vCPUs (Intel Xeon)"}, {"method": "HSE06", "program": "our DFT code", "values": {"volume": 25.77, "a": 5.883, "c": 11.912}, "minus_measured": {"volume": 0.96, "a": 0.039, "c": 0.289}, "volume_above_measured_percent": 3.9, "vCPU_hours": 3.9, "longest_run": "Our DFT code, HSE06 single point (8 atoms, 75 k-points): 5.0 min on 16 vCPUs (Intel Xeon)"}, {"method": "HSE06+D3", "program": "our DFT code", "values": {"volume": 24.52, "a": 5.786, "c": 11.718}, "minus_measured": {"volume": -0.29, "a": -0.058, "c": 0.095}, "volume_above_measured_percent": -1.2, "vCPU_hours": 3.8, "longest_run": "Our DFT code, HSE06+D3 relaxation (8 atoms, 75 k-points, 5 steps): 7.3 min on 16 vCPUs (Intel Xeon)"}, {"method": "HSEsol", "program": "our DFT code", "values": {"volume": 24.76, "a": 5.805, "c": 11.753}, "minus_measured": {"volume": -0.05, "a": -0.039, "c": 0.13}, "volume_above_measured_percent": -0.2, "vCPU_hours": 3.6, "longest_run": "Our DFT code, HSEsol relaxation (8 atoms, 75 k-points, 5 steps): 4.1 min on 16 vCPUs (Intel Xeon)"}, {"method": "PBE0", "program": "our DFT code", "values": {"volume": 25.68, "a": 5.88, "c": 11.885}, "minus_measured": {"volume": 0.87, "a": 0.036, "c": 0.262}, "volume_above_measured_percent": 3.5, "vCPU_hours": 5.4, "longest_run": "Our DFT code, PBE0 relaxation (8 atoms, 75 k-points, 5 steps): 5.1 min on 16 vCPUs (AMD EPYC)"}, {"method": "r²SCAN0", "program": "our DFT code", "values": {"volume": 25.26, "a": 5.851, "c": 11.807}, "minus_measured": {"volume": 0.45, "a": 0.007, "c": 0.184}, "volume_above_measured_percent": 1.8, "vCPU_hours": 4.3, "longest_run": "Our DFT code, r²SCAN0 single point (8 atoms, 75 k-points, spin-polarised): 7.0 min on 16 vCPUs (Intel Xeon)"}, {"method": "r²SCANh", "program": "our DFT code", "values": {"volume": 25.45, "a": 5.864, "c": 11.842}, "minus_measured": {"volume": 0.64, "a": 0.02, "c": 0.219}, "volume_above_measured_percent": 2.6, "vCPU_hours": 5.1, "longest_run": "Our DFT code, r²SCANh relaxation (8 atoms, 75 k-points, 4 steps): 7.4 min on 16 vCPUs (Intel Xeon)"}]}}